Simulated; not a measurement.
{"formula": "Ti2CS", "space_group": "P6_3/mmc", "property": "stiffness", "units": {"bulk modulus": "GPa", "isotropic Young's modulus": "GPa", "hardness": "GPa"}, "notes": ["Crystals usually soften as they warm, so a modulus that is measured at room temperature tends to lie below the true one at 0 K.", "A hardness depends on the load, and on the sample's defects and grain size.", "The starting structure is a measured one from the Crystallography Open Database, with 8 atoms in the primitive cell.", "A method without structure_from relaxed the crystal itself. Its time sums all of its runs on this crystal, with any search of magnetic orders. A method with structure_from starts from that ground state, whose runs its time leaves out, and so does one with relaxed_again_from, which then relaxes the crystal by its own method. Runs on elements and free atoms, which many crystals share, are mostly left out too. Machines differ, so like runs' times can differ severalfold. K-points are counted before symmetry."], "notes_on_several_methods": [{"methods": ["B3LYP", "PBE0", "r²SCAN0", "r²SCANh"], "note": "With unscreened exchange a metal's shear constants may be further off."}, {"methods": ["B3LYP", "HSEsol", "PBE0", "r²SCAN0", "r²SCANh"], "note": "Those differ slightly, which adds to the error of any difference between the runs, and can by itself fail a check."}], "caution": "Some of these results are doubtful; see the notes after them.", "measured": [{"quantity": "bulk modulus", "value": 191, "conditions": "at room temperature, by x-ray diffraction under pressure", "source": "Kulkarni et al., Journal of Alloys and Compounds, 2008"}, {"quantity": "isotropic Young's modulus", "value": 316, "conditions": "on a dense polycrystal", "source": "Amini et al., Journal of the American Ceramic Society, 2007"}, {"quantity": "hardness", "value": 8, "conditions": "give or take 2, a mean Vickers hardness, under 2 to 300 N, by indentation, on dense polycrystals", "source": "Amini et al., Journal of the American Ceramic Society, 2007"}], "calculated": {"learned potentials": [{"method": "PET-MAD, Reuss's bound at 300 K, on a structure that the potential relaxed and DFT didn't", "program": "the learned potential PET-MAD", "relaxed_again_from": "r²SCAN", "calculation": "quasi-harmonic phonons in a learned potential", "values": {"bulk modulus": 147}, "details": {"bulk modulus": "and 154.1 at 0 K without vibrations"}, "minus_measured": {"bulk modulus": -44}, "vCPU_hours": 0.12, "longest_run": "The learned potential PET-MAD, relaxation, and quasi-harmonic phonons in supercells (8-atom unit cell): 95 s on 4 vCPUs (AMD EPYC)"}, {"method": "PET-OMAD, Reuss's bound at 300 K, on a structure that the potential relaxed and DFT didn't", "program": "the learned potential PET-OMAD", "relaxed_again_from": "r²SCAN", "calculation": "quasi-harmonic phonons in a learned potential", "values": {"bulk modulus": 174}, "details": {"bulk modulus": "and 179.7 at 0 K without vibrations"}, "minus_measured": {"bulk modulus": -17}, "vCPU_hours": 0.091, "longest_run": "The learned potential PET-OMAD, relaxation, and quasi-harmonic phonons in supercells (8-atom unit cell): 72 s on 4 vCPUs (AMD EPYC)"}, {"method": "PET-OMat, Reuss's bound at 300 K, on a structure that the potential relaxed and DFT didn't", "program": "the learned potential PET-OMat", "relaxed_again_from": "r²SCAN", "calculation": "quasi-harmonic phonons in a learned potential", "values": {"bulk modulus": 176}, "details": {"bulk modulus": "and 175.5 at 0 K without vibrations"}, "minus_measured": {"bulk modulus": -15}, "vCPU_hours": 0.091, "longest_run": "The learned potential PET-OMat, relaxation, and quasi-harmonic phonons in supercells (8-atom unit cell): 72 s on 4 vCPUs (AMD EPYC)"}], "the local density approximation": [{"method": "LDA", "program": "our DFT code", "structure_from": "LDA", "calculation": "small strains", "values": {"bulk modulus": 209, "isotropic Young's modulus": 369}, "minus_measured": {"bulk modulus": 18, "isotropic Young's modulus": 53}, "vCPU_hours": 0.3, "longest_run": "Our DFT code, LDA relaxation in a fixed cell for the elastic constants (8 atoms, 2,904 k-points, 4 steps): 29 s on 16 vCPUs (AMD EPYC)"}], "GGAs": [{"method": "AM05", "program": "VASP 6.6.1", "structure_from": "AM05", "calculation": "small strains", "values": {"bulk modulus": 196, "isotropic Young's modulus": 351}, "minus_measured": {"bulk modulus": 5, "isotropic Young's modulus": 35}}, {"method": "BLYP", "program": "our DFT code", "structure_from": "BLYP", "calculation": "small strains", "values": {"bulk modulus": 161, "isotropic Young's modulus": 284}, "minus_measured": {"bulk modulus": -30, "isotropic Young's modulus": -32}, "vCPU_hours": 0.38, "longest_run": "Our DFT code, BLYP relaxation in a fixed cell for the elastic constants (8 atoms, 2,646 k-points, 4 steps): 30 s on 16 vCPUs (AMD EPYC)"}, {"method": "PBE", "program": "our DFT code", "structure_from": "PBE", "calculation": "small strains", "values": {"bulk modulus": 180, "isotropic Young's modulus": 321}, "minus_measured": {"bulk modulus": -11, "isotropic Young's modulus": 5}, "vCPU_hours": 0.44, "longest_run": "Our DFT code, PBE relaxation in a fixed cell for the elastic constants (8 atoms, 2,646 k-points, 4 steps): 51 s on 16 vCPUs (Intel Xeon)"}, {"method": "PBEsol", "program": "our DFT code", "structure_from": "PBEsol", "calculation": "small strains", "values": {"bulk modulus": 197, "isotropic Young's modulus": 350}, "minus_measured": {"bulk modulus": 6, "isotropic Young's modulus": 34}, "vCPU_hours": 0.37, "longest_run": "Our DFT code, PBEsol relaxation in a fixed cell for the elastic constants (8 atoms, 2,646 k-points, 4 steps): 41 s on 16 vCPUs (Intel Xeon)"}, {"method": "PBEsol, Reuss's bound at 300 K, on the crystal relaxed again in that", "program": "Our DFT code; the learned potential PET-OMAD; the learned potential PET-MAD; the learned potential PET-OMat", "relaxed_again_from": "r²SCAN", "calculation": "quasi-harmonic phonons", "notes": ["Learned potentials only chose its wavevectors and screened its stability."], "values": {"bulk modulus": 188}, "details": {"bulk modulus": "and 195.0 at 0 K without vibrations"}, "minus_measured": {"bulk modulus": -3}, "vCPU_hours": 1.3, "longest_run": "Our DFT code, PBEsol single point (32 atoms, 84 k-points): 34 s on 16 vCPUs (Intel Xeon)"}, {"method": "revPBE", "program": "our DFT code", "structure_from": "revPBE", "calculation": "small strains", "values": {"bulk modulus": 171, "isotropic Young's modulus": 308}, "minus_measured": {"bulk modulus": -20, "isotropic Young's modulus": -8}, "vCPU_hours": 0.58, "longest_run": "Our DFT code, revPBE relaxation in a fixed cell for the elastic constants (8 atoms, 2,646 k-points, 4 steps): 63 s on 16 vCPUs (Intel Xeon)"}, {"method": "RPBE", "program": "our DFT code", "structure_from": "RPBE", "calculation": "small strains", "values": {"bulk modulus": 168, "isotropic Young's modulus": 303}, "minus_measured": {"bulk modulus": -23, "isotropic Young's modulus": -13}, "vCPU_hours": 0.61, "longest_run": "Our DFT code, RPBE relaxation in a fixed cell for the elastic constants (8 atoms, 2,646 k-points, 5 steps): 78 s on 16 vCPUs (Intel Xeon)"}], "GGAs with dispersion forces": [{"method": "BEEF-vdW", "program": "VASP 6.6.1", "structure_from": "BEEF-vdW", "calculation": "small strains", "values": {"bulk modulus": 176, "isotropic Young's modulus": 318}, "minus_measured": {"bulk modulus": -15, "isotropic Young's modulus": 2}}, {"method": "optB86b-vdW", "program": "VASP 6.6.1", "structure_from": "optB86b-vdW", "calculation": "small strains", "values": {"bulk modulus": 188, "isotropic Young's modulus": 335}, "minus_measured": {"bulk modulus": -3, "isotropic Young's modulus": 19}}, {"method": "optB88-vdW", "program": "VASP 6.6.1", "structure_from": "optB88-vdW", "calculation": "small strains", "values": {"bulk modulus": 182, "isotropic Young's modulus": 322}, "minus_measured": {"bulk modulus": -9, "isotropic Young's modulus": 6}}, {"method": "PBE+D3", "program": "our DFT code", "structure_from": "PBE+D3", "calculation": "small strains", "values": {"bulk modulus": 195, "isotropic Young's modulus": 352}, "minus_measured": {"bulk modulus": 4, "isotropic Young's modulus": 36}, "vCPU_hours": 0.44, "longest_run": "Our DFT code, PBE+D3 relaxation in a fixed cell for the elastic constants (8 atoms, 2,646 k-points, 4 steps): 58 s on 16 vCPUs (AMD EPYC)"}, {"method": "rev-vdW-DF2", "program": "VASP 6.6.1", "structure_from": "rev-vdW-DF2", "calculation": "small strains", "values": {"bulk modulus": 187, "isotropic Young's modulus": 334}, "minus_measured": {"bulk modulus": -4, "isotropic Young's modulus": 18}}, {"method": "revPBE+D3", "program": "our DFT code", "structure_from": "revPBE+D3", "calculation": "small strains", "values": {"bulk modulus": 202, "isotropic Young's modulus": 370}, "minus_measured": {"bulk modulus": 11, "isotropic Young's modulus": 54}, "vCPU_hours": 0.32, "longest_run": "Our DFT code, revPBE+D3 relaxation in a fixed cell for the elastic constants (8 atoms, 2,904 k-points, 4 steps): 29 s on 16 vCPUs (AMD EPYC)"}, {"method": "rVV10", "program": "VASP 6.6.1", "structure_from": "rVV10", "calculation": "small strains", "values": {"bulk modulus": 174, "isotropic Young's modulus": 306}, "minus_measured": {"bulk modulus": -17, "isotropic Young's modulus": -10}}, {"method": "vdW-DF-cx", "program": "VASP 6.6.1", "structure_from": "vdW-DF-cx", "calculation": "small strains", "values": {"bulk modulus": 193, "isotropic Young's modulus": 344}, "minus_measured": {"bulk modulus": 2, "isotropic Young's modulus": 28}}, {"method": "vdW-DF2", "program": "VASP 6.6.1", "structure_from": "vdW-DF2", "calculation": "small strains", "values": {"bulk modulus": 154, "isotropic Young's modulus": 270}, "minus_measured": {"bulk modulus": -37, "isotropic Young's modulus": -46}}, {"method": "vdW-DF3-opt2", "program": "VASP 6.6.1", "structure_from": "vdW-DF3-opt2", "calculation": "small strains", "values": {"bulk modulus": 190, "isotropic Young's modulus": 338}, "minus_measured": {"bulk modulus": -1, "isotropic Young's modulus": 22}}], "meta-GGAs": [{"method": "LAK", "program": "VASP 6.6.1", "structure_from": "LAK", "calculation": "small strains", "values": {"bulk modulus": 183, "isotropic Young's modulus": 332}, "minus_measured": {"bulk modulus": -8, "isotropic Young's modulus": 16}}, {"method": "MS2", "program": "VASP 6.6.1", "structure_from": "MS2", "calculation": "small strains", "values": {"bulk modulus": 192, "isotropic Young's modulus": 346}, "minus_measured": {"bulk modulus": 1, "isotropic Young's modulus": 30}}, {"method": "OFR2", "program": "VASP 6.6.1", "structure_from": "OFR2", "calculation": "small strains", "values": {"bulk modulus": 192, "isotropic Young's modulus": 338}, "minus_measured": {"bulk modulus": 1, "isotropic Young's modulus": 22}}, {"method": "revTPSS", "program": "VASP 6.6.1", "structure_from": "revTPSS", "calculation": "small strains", "values": {"bulk modulus": 188, "isotropic Young's modulus": 342}, "minus_measured": {"bulk modulus": -3, "isotropic Young's modulus": 26}}, {"method": "r²SCAN", "program": "our DFT code", "structure_from": "r²SCAN", "calculation": "small strains", "values": {"bulk modulus": 189, "isotropic Young's modulus": 338}, "minus_measured": {"bulk modulus": -2, "isotropic Young's modulus": 22}, "vCPU_hours": 1.1, "longest_run": "Our DFT code, r²SCAN relaxation in a fixed cell for the elastic constants (8 atoms, 2,646 k-points, 4 steps): 1.7 min on 16 vCPUs (Intel Xeon)"}, {"method": "r²SCAN", "program": "VASP 6.6.1", "structure_from": "r²SCAN", "calculation": "small strains", "values": {"bulk modulus": 190, "isotropic Young's modulus": 338}, "minus_measured": {"bulk modulus": -1, "isotropic Young's modulus": 22}}, {"method": "r²SCAN+D3", "program": "our DFT code", "structure_from": "r²SCAN+D3", "calculation": "small strains", "values": {"bulk modulus": 196, "isotropic Young's modulus": 353}, "minus_measured": {"bulk modulus": 5, "isotropic Young's modulus": 37}, "vCPU_hours": 0.74, "longest_run": "Our DFT code, r²SCAN+D3 relaxation in a fixed cell for the elastic constants (8 atoms, 2,646 k-points, 4 steps): 97 s on 16 vCPUs (Intel Xeon)"}, {"method": "r²SCAN+D4", "program": "our DFT code", "structure_from": "r²SCAN+D4", "calculation": "small strains", "values": {"bulk modulus": 192, "isotropic Young's modulus": 346}, "minus_measured": {"bulk modulus": 1, "isotropic Young's modulus": 30}, "vCPU_hours": 1.1, "longest_run": "Our DFT code, r²SCAN+D4 relaxation in a fixed cell for the elastic constants (8 atoms, 2,646 k-points, 5 steps): 2.6 min on 16 vCPUs (Intel Xeon)"}, {"method": "r²SCAN+rVV10", "program": "our DFT code", "structure_from": "r²SCAN+rVV10", "calculation": "small strains", "values": {"bulk modulus": 193, "isotropic Young's modulus": 346}, "minus_measured": {"bulk modulus": 2, "isotropic Young's modulus": 30}, "vCPU_hours": 1.2, "longest_run": "Our DFT code, r²SCAN+rVV10 relaxation in a fixed cell for the elastic constants (8 atoms, 2,646 k-points, 4 steps): 2.2 min on 16 vCPUs (Intel Xeon)"}, {"method": "r²SCAN, Reuss's bound at 300 K", "program": "Our DFT code; the learned potential PET-OMAD; the learned potential PET-MAD; the learned potential PET-OMat", "structure_from": "r²SCAN", "calculation": "quasi-harmonic phonons", "notes": ["Learned potentials only chose its wavevectors and screened its stability."], "values": {"bulk modulus": 181}, "details": {"bulk modulus": "and 187.5 at 0 K without vibrations"}, "minus_measured": {"bulk modulus": -10}, "vCPU_hours": 3.0, "longest_run": "Our DFT code, r²SCAN single point (32 atoms, 84 k-points): 81 s on 16 vCPUs (Intel Xeon)"}, {"method": "SCAN", "program": "VASP 6.6.1", "structure_from": "SCAN", "calculation": "small strains", "values": {"bulk modulus": 192, "isotropic Young's modulus": 344}, "minus_measured": {"bulk modulus": 1, "isotropic Young's modulus": 28}}], "hybrid functionals": [{"method": "B3LYP", "program": "our DFT code", "structure_from": "B3LYP", "calculation": "small strains in a hybrid", "notes": ["Our DFT code strained the relaxed crystal in B3LYP. Its stresses are corrected for a coarse k-mesh by runs of r²SCAN."], "caution": "Some of these results are doubtful; see the notes after them.", "values": {"bulk modulus": 180, "isotropic Young's modulus": 305}, "minus_measured": {"bulk modulus": -11, "isotropic Young's modulus": -11}, "vCPU_hours": 5.6, "longest_run": "Our DFT code, B3LYP relaxation in a fixed cell for the elastic constants (8 atoms, 192 k-points, 5 steps): 3.6 min on 16 vCPUs (AMD EPYC)", "notes_on_the_results": {"notes": ["With 243 k-points on the coarse mesh in place of 192, the bulk and shear moduli are 180 and 127 GPa, and single strains' stiffnesses move by up to 3%."]}}, {"method": "HSE06", "program": "our DFT code", "structure_from": "HSE06", "calculation": "small strains in HSE06", "notes": ["Our DFT code strained the relaxed crystal in HSE06. Its stresses are corrected for a coarse k-mesh by runs of r²SCAN."], "caution": "Some of these results are doubtful; see the notes after them.", "values": {"bulk modulus": 199, "isotropic Young's modulus": 355}, "minus_measured": {"bulk modulus": 8, "isotropic Young's modulus": 39}, "vCPU_hours": 3.7, "longest_run": "Our DFT code, HSE06 relaxation in a fixed cell for the elastic constants (8 atoms, 192 k-points, 4 steps): 2.2 min on 16 vCPUs (AMD EPYC)", "notes_on_the_results": {"notes": ["With 243 k-points on the coarse mesh in place of 192, the bulk and shear moduli are 200 and 148 GPa, and single strains' stiffnesses move by up to 1%."]}}, {"method": "HSE06+D3", "program": "our DFT code", "structure_from": "HSE06+D3", "calculation": "small strains in HSE06", "notes": ["Our DFT code strained the relaxed crystal in HSE06+D3. Its stresses are corrected for a coarse k-mesh by runs of r²SCAN+rVV10."], "caution": "Some of these results are doubtful; see the notes after them.", "values": {"bulk modulus": 220, "isotropic Young's modulus": 396}, "minus_measured": {"bulk modulus": 29, "isotropic Young's modulus": 80}, "vCPU_hours": 3.4, "longest_run": "Our DFT code, HSE06+D3 relaxation in a fixed cell for the elastic constants (8 atoms, 192 k-points, 4 steps): 2.4 min on 16 vCPUs (Intel Xeon)", "notes_on_the_results": {"notes": ["With 243 k-points on the coarse mesh in place of 192, the bulk and shear moduli are 220 and 166 GPa, and single strains' stiffnesses move by up to 1%."]}}, {"method": "HSEsol", "program": "our DFT code", "structure_from": "HSEsol", "calculation": "small strains in a hybrid", "notes": ["Our DFT code strained the relaxed crystal in HSEsol. Its stresses are corrected for a coarse k-mesh by runs of r²SCAN."], "caution": "Some of these results are doubtful; see the notes after them.", "values": {"bulk modulus": 211, "isotropic Young's modulus": 375}, "minus_measured": {"bulk modulus": 20, "isotropic Young's modulus": 59}, "vCPU_hours": 5.0, "longest_run": "Our DFT code, HSEsol relaxation in a fixed cell for the elastic constants (8 atoms, 192 k-points, 4 steps): 3.6 min on 16 vCPUs (Intel Xeon)", "notes_on_the_results": {"notes": ["With 243 k-points on the coarse mesh in place of 192, the bulk and shear moduli are 211 and 156 GPa, and single strains' stiffnesses move by up to 1%."]}}, {"method": "PBE0", "program": "our DFT code", "structure_from": "PBE0", "calculation": "small strains in a hybrid", "notes": ["Our DFT code strained the relaxed crystal in PBE0. Its stresses are corrected for a coarse k-mesh by runs of r²SCAN."], "caution": "Some of these results are doubtful; see the notes after them.", "values": {"bulk modulus": 199, "isotropic Young's modulus": 341}, "minus_measured": {"bulk modulus": 8, "isotropic Young's modulus": 25}, "vCPU_hours": 4.7, "longest_run": "Our DFT code, PBE0 relaxation in a fixed cell for the elastic constants (8 atoms, 192 k-points, 5 steps): 3.3 min on 16 vCPUs (AMD EPYC)", "notes_on_the_results": {"notes": ["With 243 k-points on the coarse mesh in place of 192, the bulk and shear moduli are 200 and 144 GPa, and single strains' stiffnesses move by up to 6%."]}}, {"method": "r²SCAN0", "program": "our DFT code", "structure_from": "r²SCAN0", "calculation": "small strains in a hybrid", "notes": ["Our DFT code strained the relaxed crystal in r²SCAN0. Its stresses are corrected for a coarse k-mesh by runs of r²SCAN."], "caution": "Some of these results are doubtful; see the notes after them.", "values": {"bulk modulus": 203, "isotropic Young's modulus": 347}, "minus_measured": {"bulk modulus": 12, "isotropic Young's modulus": 31}, "vCPU_hours": 6.5, "longest_run": "Our DFT code, r²SCAN0 relaxation in a fixed cell for the elastic constants (8 atoms, 192 k-points, 4 steps): 6.1 min on 16 vCPUs (AMD EPYC)", "notes_on_the_results": {"notes": ["With 243 k-points on the coarse mesh in place of 192, the bulk and shear moduli are 203 and 146 GPa, and single strains' stiffnesses move by up to 5%."]}}, {"method": "r²SCANh", "program": "our DFT code", "structure_from": "r²SCANh", "calculation": "small strains in a hybrid", "notes": ["Our DFT code strained the relaxed crystal in r²SCANh. Its stresses are corrected for a coarse k-mesh by runs of r²SCAN."], "caution": "Some of these results are doubtful; see the notes after them.", "values": {"bulk modulus": 195, "isotropic Young's modulus": 346}, "minus_measured": {"bulk modulus": 4, "isotropic Young's modulus": 30}, "vCPU_hours": 4.6, "longest_run": "Our DFT code, r²SCANh relaxation in a fixed cell for the elastic constants (8 atoms, 192 k-points, 5 steps): 4.3 min on 16 vCPUs (Intel Xeon)", "notes_on_the_results": {"notes": ["With 243 k-points on the coarse mesh in place of 192, the bulk and shear moduli are 195 and 145 GPa, and single strains' stiffnesses move by up to 2%."]}}], "the RPA": [{"method": "RPA", "program": "VASP 6.6.1; our DFT code", "structure_from": "r²SCAN", "calculation": "the RPA on the bulk modulus", "uncertainty_of_the_calculation": {"bulk modulus": 14}, "values": {"bulk modulus": 183}, "minus_measured": {"bulk modulus": -8}}]}, "without_a_value": [{"methods": ["AFQMC on the volume, on r²SCAN in our DFT code"], "why": "Our set-up doesn't run it: As it's set up here, AFQMC walks closed shells at one k-point, so it takes only an insulator without moments, and this crystal isn't one."}], "notes_on_the_results": {"notes_on_several_methods": [{"methods": ["B3LYP", "HSE06", "HSE06+D3", "HSEsol", "PBE0", "r²SCAN0", "r²SCANh"], "note": "r²SCAN has next to no gap there, so that correction is rough."}]}}